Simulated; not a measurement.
{"formula": "DyAs", "space_group": "Fm-3m", "property": "cell", "units": {"volume": "Å³ per atom", "a": "Å"}, "notes": ["The measured volume is a single paper's, mostly at room temperature, and other papers' can differ from it by 1 or 2%.", "A calculated cell leaves out zero-point and thermal expansion, unless its method names them.", "The starting structure is a measured one from the Crystallography Open Database, with 2 atoms in the primitive cell.", "Our PAW files hold the 4f electrons of Dy in the core, as those of a trivalent ion, so its 4f moments and levels are left out unless a method treats that shell by name.", "A method without structure_from relaxed the crystal itself. Its time sums all of its runs on this crystal, with any search of magnetic orders. A method with structure_from starts from that ground state, whose runs its time leaves out, and so does one with relaxed_again_from, which then relaxes the crystal by its own method. Runs on elements and free atoms, which many crystals share, are mostly left out too. Machines differ, so like runs' times can differ severalfold. K-points are counted before symmetry."], "measured": [{"quantity": "volume", "value": 24.14, "conditions": "at an unlisted temperature", "source": "Wyckoff, Crystal Structures, volume 1, 1963; COD 9008623"}, {"quantity": "a", "value": 5.78, "conditions": "at an unlisted temperature", "source": "Wyckoff, Crystal Structures, volume 1, 1963; COD 9008623"}], "calculated": {"the local density approximation": [{"method": "LDA", "program": "our DFT code", "values": {"volume": 22.84, "a": 5.674}, "minus_measured": {"volume": -1.3, "a": -0.106}, "volume_above_measured_percent": -5.4, "vCPU_hours": 0.041, "longest_run": "Our DFT code, LDA relaxation (2 atoms, 2,000 k-points, 5 steps): 13 s on 4 vCPUs (Intel Xeon)"}], "GGAs": [{"method": "AM05", "program": "VASP 6.6.1", "values": {"volume": 23.54, "a": 5.732}, "minus_measured": {"volume": -0.6, "a": -0.048}, "volume_above_measured_percent": -2.5}, {"method": "BLYP", "program": "our DFT code", "values": {"volume": 25.81, "a": 5.91}, "minus_measured": {"volume": 1.67, "a": 0.13}, "volume_above_measured_percent": 6.9, "vCPU_hours": 0.052, "longest_run": "Our DFT code, BLYP relaxation (2 atoms, 16×16×16 k-mesh, 4 steps): 12 s on 4 vCPUs (Intel Xeon)"}, {"method": "PBE", "program": "VASP 6.6.1", "values": {"volume": 24.59, "a": 5.816}, "minus_measured": {"volume": 0.45, "a": 0.036}, "volume_above_measured_percent": 1.9}, {"method": "PBE", "program": "our DFT code", "values": {"volume": 24.6, "a": 5.817}, "minus_measured": {"volume": 0.46, "a": 0.037}, "volume_above_measured_percent": 1.9, "vCPU_hours": 0.044, "longest_run": "Our DFT code, PBE relaxation (2 atoms, 16×16×16 k-mesh, 4 steps): 15 s on 4 vCPUs (Intel Xeon)"}, {"method": "PBEsol", "program": "our DFT code", "values": {"volume": 23.54, "a": 5.732}, "minus_measured": {"volume": -0.6, "a": -0.048}, "volume_above_measured_percent": -2.5, "vCPU_hours": 0.042, "longest_run": "Our DFT code, PBEsol relaxation (2 atoms, 16×16×16 k-mesh, 4 steps): 15 s on 4 vCPUs (Intel Xeon)"}, {"method": "PBEsol", "program": "VASP 6.6.1", "values": {"volume": 23.54, "a": 5.732}, "minus_measured": {"volume": -0.6, "a": -0.048}, "volume_above_measured_percent": -2.5}, {"method": "revPBE", "program": "our DFT code", "values": {"volume": 25.12, "a": 5.857}, "minus_measured": {"volume": 0.98, "a": 0.077}, "volume_above_measured_percent": 4.1, "vCPU_hours": 0.049, "longest_run": "Our DFT code, revPBE relaxation (2 atoms, 16×16×16 k-mesh, 4 steps): 16 s on 4 vCPUs (Intel Xeon)"}, {"method": "RPBE", "program": "our DFT code", "values": {"volume": 25.31, "a": 5.872}, "minus_measured": {"volume": 1.17, "a": 0.092}, "volume_above_measured_percent": 4.9, "vCPU_hours": 0.042, "longest_run": "Our DFT code, RPBE relaxation (2 atoms, 16×16×16 k-mesh, 4 steps): 12 s on 4 vCPUs (Intel Xeon)"}], "GGAs with dispersion forces": [{"method": "BEEF-vdW", "program": "VASP 6.6.1", "values": {"volume": 24.81, "a": 5.833}, "minus_measured": {"volume": 0.67, "a": 0.053}, "volume_above_measured_percent": 2.8}, {"method": "optB86b-vdW", "program": "VASP 6.6.1", "values": {"volume": 24.0, "a": 5.769}, "minus_measured": {"volume": -0.14, "a": -0.011}, "volume_above_measured_percent": -0.6}, {"method": "optB88-vdW", "program": "VASP 6.6.1", "values": {"volume": 24.39, "a": 5.8}, "minus_measured": {"volume": 0.25, "a": 0.02}, "volume_above_measured_percent": 1.1}, {"method": "PBE+D3", "program": "our DFT code", "values": {"volume": 23.68, "a": 5.743}, "minus_measured": {"volume": -0.46, "a": -0.037}, "volume_above_measured_percent": -1.9, "vCPU_hours": 0.042, "longest_run": "Our DFT code, PBE+D3 relaxation (2 atoms, 16×16×16 k-mesh, 4 steps): 15 s on 4 vCPUs (Intel Xeon)"}, {"method": "rev-vdW-DF2", "program": "VASP 6.6.1", "values": {"volume": 24.07, "a": 5.775}, "minus_measured": {"volume": -0.07, "a": -0.005}, "volume_above_measured_percent": -0.3}, {"method": "revPBE+D3", "program": "our DFT code", "values": {"volume": 23.36, "a": 5.717}, "minus_measured": {"volume": -0.78, "a": -0.063}, "volume_above_measured_percent": -3.2, "vCPU_hours": 0.041, "longest_run": "Our DFT code, revPBE+D3 relaxation (2 atoms, 12×12×12 k-mesh, 7 steps): 10 s on 4 vCPUs (Intel Xeon)"}, {"method": "rVV10", "program": "VASP 6.6.1", "values": {"volume": 25.08, "a": 5.854}, "minus_measured": {"volume": 0.94, "a": 0.074}, "volume_above_measured_percent": 3.9}, {"method": "vdW-DF-cx", "program": "VASP 6.6.1", "values": {"volume": 23.7, "a": 5.745}, "minus_measured": {"volume": -0.44, "a": -0.035}, "volume_above_measured_percent": -1.8}, {"method": "vdW-DF2", "program": "VASP 6.6.1", "values": {"volume": 26.45, "a": 5.959}, "minus_measured": {"volume": 2.31, "a": 0.179}, "volume_above_measured_percent": 9.6}, {"method": "vdW-DF3-opt2", "program": "VASP 6.6.1", "values": {"volume": 23.96, "a": 5.766}, "minus_measured": {"volume": -0.18, "a": -0.014}, "volume_above_measured_percent": -0.7}], "meta-GGAs": [{"method": "LAK", "program": "VASP 6.6.1", "values": {"volume": 25.33, "a": 5.874}, "minus_measured": {"volume": 1.19, "a": 0.094}, "volume_above_measured_percent": 5.0}, {"method": "MS2", "program": "VASP 6.6.1", "values": {"volume": 23.84, "a": 5.756}, "minus_measured": {"volume": -0.3, "a": -0.024}, "volume_above_measured_percent": -1.2}, {"method": "revTPSS", "program": "VASP 6.6.1", "values": {"volume": 23.94, "a": 5.764}, "minus_measured": {"volume": -0.2, "a": -0.016}, "volume_above_measured_percent": -0.8}, {"method": "r²SCAN", "program": "our DFT code", "values": {"volume": 24.42, "a": 5.802}, "minus_measured": {"volume": 0.28, "a": 0.022}, "volume_above_measured_percent": 1.1, "vCPU_hours": 0.059, "longest_run": "Our DFT code, r²SCAN relaxation (2 atoms, 16×16×16 k-mesh, 4 steps): 16 s on 4 vCPUs (Intel Xeon)"}, {"method": "r²SCAN", "program": "VASP 6.6.1", "values": {"volume": 24.41, "a": 5.802}, "minus_measured": {"volume": 0.27, "a": 0.022}, "volume_above_measured_percent": 1.1}, {"method": "r²SCAN+D3", "program": "our DFT code", "values": {"volume": 24.01, "a": 5.77}, "minus_measured": {"volume": -0.13, "a": -0.01}, "volume_above_measured_percent": -0.5, "vCPU_hours": 0.071, "longest_run": "Our DFT code, r²SCAN+D3 relaxation (2 atoms, 16×16×16 k-mesh, 4 steps): 25 s on 4 vCPUs (Intel Xeon)"}, {"method": "r²SCAN+D4", "program": "our DFT code", "values": {"volume": 24.2, "a": 5.785}, "minus_measured": {"volume": 0.06, "a": 0.005}, "volume_above_measured_percent": 0.2, "vCPU_hours": 0.06, "longest_run": "Our DFT code, r²SCAN+D4 relaxation (2 atoms, 12×12×12 k-mesh, 4 steps): 17 s on 4 vCPUs (Intel Xeon)"}, {"method": "r²SCAN+rVV10", "program": "our DFT code", "values": {"volume": 24.12, "a": 5.778}, "minus_measured": {"volume": -0.02, "a": -0.002}, "volume_above_measured_percent": -0.1, "vCPU_hours": 0.089, "longest_run": "Our DFT code, r²SCAN+rVV10 relaxation (2 atoms, 12×12×12 k-mesh, 4 steps): 24 s on 4 vCPUs (Intel Xeon)"}, {"method": "SCAN", "program": "VASP 6.6.1", "values": {"volume": 24.08, "a": 5.775}, "minus_measured": {"volume": -0.06, "a": -0.005}, "volume_above_measured_percent": -0.3}], "hybrid functionals": [{"method": "B3LYP", "program": "our DFT code", "values": {"volume": 25.39, "a": 5.878}, "minus_measured": {"volume": 1.25, "a": 0.098}, "volume_above_measured_percent": 5.2, "vCPU_hours": 0.67, "longest_run": "Our DFT code, B3LYP relaxation (2 atoms, 1,024 k-points, 5 steps): 2.3 min on 16 vCPUs (AMD EPYC)"}, {"method": "HSE06", "program": "our DFT code", "values": {"volume": 24.42, "a": 5.802}, "minus_measured": {"volume": 0.28, "a": 0.022}, "volume_above_measured_percent": 1.1, "vCPU_hours": 0.28, "longest_run": "Our DFT code, HSE06 relaxation (2 atoms, 1,024 k-points, 2 steps): 48 s on 16 vCPUs (AMD EPYC)"}, {"method": "HSE06+D3", "program": "our DFT code", "values": {"volume": 23.18, "a": 5.702}, "minus_measured": {"volume": -0.96, "a": -0.078}, "volume_above_measured_percent": -4.0, "vCPU_hours": 0.64, "longest_run": "Our DFT code, HSE06+D3 relaxation (2 atoms, 1,024 k-points, 5 steps): 2.0 min on 16 vCPUs (AMD EPYC)"}, {"method": "HSEsol", "program": "our DFT code", "values": {"volume": 23.7, "a": 5.745}, "minus_measured": {"volume": -0.44, "a": -0.035}, "volume_above_measured_percent": -1.8, "vCPU_hours": 0.62, "longest_run": "Our DFT code, HSEsol relaxation (2 atoms, 1,024 k-points, 5 steps): 2.1 min on 16 vCPUs (AMD EPYC)"}, {"method": "PBE0", "program": "our DFT code", "values": {"volume": 24.45, "a": 5.805}, "minus_measured": {"volume": 0.31, "a": 0.025}, "volume_above_measured_percent": 1.3, "vCPU_hours": 1.2, "longest_run": "Our DFT code, PBE0 relaxation (2 atoms, 1,024 k-points, 4 steps): 4.2 min on 16 vCPUs (Intel Xeon)"}, {"method": "r²SCAN0", "program": "our DFT code", "values": {"volume": 24.38, "a": 5.799}, "minus_measured": {"volume": 0.24, "a": 0.019}, "volume_above_measured_percent": 1.0, "vCPU_hours": 0.89, "longest_run": "Our DFT code, r²SCAN0 relaxation (2 atoms, 1,024 k-points, 4 steps): 3.1 min on 16 vCPUs (Intel Xeon)"}, {"method": "r²SCANh", "program": "our DFT code", "values": {"volume": 24.42, "a": 5.802}, "minus_measured": {"volume": 0.28, "a": 0.022}, "volume_above_measured_percent": 1.1, "vCPU_hours": 0.31, "longest_run": "Our DFT code, r²SCANh relaxation (2 atoms, 1,024 k-points, 2 steps): 56 s on 16 vCPUs (AMD EPYC)"}]}, "without_a_value": [{"methods": ["HSE06 in VASP"], "why": "Our set-up doesn't run it."}, {"methods": ["r²SCAN in ABINIT"], "why": "Our set-up doesn't run it."}, {"methods": ["r²SCAN-L in VASP"], "why": "Our set-up doesn't run it."}, {"methods": ["OFR2 in VASP"], "why": "Our set-up doesn't run it."}]}